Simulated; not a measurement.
{"formula": "Pt", "space_group": "Fm-3m", "property": "formation and cohesive energy", "units": {"cohesive energy": "eV per atom"}, "notes": ["A measured cohesive energy includes spin–orbit coupling, which usually lowers it, and which matters only with heavier elements. Zero-point motion, which a calculated one leaves out, lowers it too, unless that has been taken out.", "The measured volume is a single paper's, mostly at room temperature, and other papers' can differ from it by 1 or 2%.", "The starting structure is a measured one from the Crystallography Open Database, with 1 atom in the primitive cell.", "A method without structure_from relaxed the crystal itself. Its time sums all of its runs on this crystal, with any search of magnetic orders. A method with structure_from starts from that ground state, whose runs its time leaves out, and so does one with relaxed_again_from, which then relaxes the crystal by its own method. Runs on elements and free atoms, which many crystals share, are mostly left out too. Machines differ, so like runs' times can differ severalfold. K-points are counted before symmetry."], "measured": [{"quantity": "cohesive energy", "value": 5.87, "conditions": "with the zero-point energy taken out", "source": "quoted by Jana and Śmiga, arXiv:2611.38481, 2026"}], "calculated": {"meta-GGAs": [{"method": "r²SCAN", "program": "our DFT code", "values": {"cohesive energy": 5.68}, "minus_measured": {"cohesive energy": -0.19}, "volume_above_measured_percent": 1.4, "magnetic_order": "none", "vCPU_hours": 0.056, "longest_run": "Our DFT code, r²SCAN single point (2 atoms, 1,728 k-points, spin-polarised, light settings): 12 s on 4 vCPUs (Intel Xeon)"}, {"method": "r²SCAN", "program": "VASP 6.6.1", "values": {"cohesive energy": 5.65}, "minus_measured": {"cohesive energy": -0.22}, "volume_above_measured_percent": 1.4, "magnetic_order": "none"}, {"method": "r²SCAN+rVV10", "program": "our DFT code", "values": {"cohesive energy": 6.12}, "minus_measured": {"cohesive energy": 0.25}, "volume_above_measured_percent": 0.2, "magnetic_order": "none", "vCPU_hours": 0.054, "longest_run": "Our DFT code, r²SCAN+rVV10 single point (2 atoms, 2,048 k-points, spin-polarised, light settings): 10 s on 4 vCPUs (Intel Xeon)"}]}}